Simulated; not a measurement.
{"formula": "AlAs", "space_group": "F-43m", "property": "stiffness", "units": {"bulk modulus": "GPa", "elastic constant C₁₁": "GPa", "elastic constant C₁₂": "GPa", "elastic constant C₄₄": "GPa", "hardness": "GPa"}, "notes": ["Crystals usually soften as they warm, so a modulus that is measured at room temperature tends to lie below the true one at 0 K.", "A hardness depends on the load, and on the sample's defects and grain size.", "The starting structure is a measured one from the Crystallography Open Database, with 2 atoms in the primitive cell.", "A method without structure_from relaxed the crystal itself. Its time sums all of its runs on this crystal, with any search of magnetic orders. A method with structure_from starts from that ground state, whose runs its time leaves out, and so does one with relaxed_again_from, which then relaxes the crystal by its own method. Runs on elements and free atoms, which many crystals share, are mostly left out too. Machines differ, so like runs' times can differ severalfold. K-points are counted before symmetry."], "measured": [{"quantity": "bulk modulus", "value": 74, "conditions": "give or take 4, by x-ray diffraction under pressure", "source": "Greene et al., Physical Review Letters, 1994"}, {"quantity": "elastic constant C₁₁", "value": 119.9, "conditions": "by Brillouin scattering, on an epitaxial film", "source": "Krieger et al., Applied Physics Letters, 1995"}, {"quantity": "elastic constant C₁₂", "value": 57.5, "conditions": "by Brillouin scattering, on an epitaxial film", "source": "Krieger et al., Applied Physics Letters, 1995"}, {"quantity": "elastic constant C₄₄", "value": 56.6, "conditions": "by Brillouin scattering, on an epitaxial film", "source": "Krieger et al., Applied Physics Letters, 1995"}, {"quantity": "hardness", "value": 5, "conditions": "a Knoop hardness", "source": "quoted by Zhou et al., arXiv:0912.4942, 2009"}], "calculated": {"learned potentials": [{"method": "PET-MAD, Reuss's bound at 300 K, on a structure that the potential relaxed and DFT didn't", "program": "the learned potential PET-MAD", "relaxed_again_from": "r²SCAN", "calculation": "quasi-harmonic phonons in a learned potential", "values": {"bulk modulus": 66.8}, "details": {"bulk modulus": "and 68.4 at 0 K without vibrations"}, "minus_measured": {"bulk modulus": -7.2}, "vCPU_hours": 0.04, "longest_run": "The learned potential PET-MAD, relaxation, and quasi-harmonic phonons in supercells (2-atom unit cell): 23 s on 4 vCPUs (AMD EPYC)"}, {"method": "PET-OMAD, Reuss's bound at 300 K, on a structure that the potential relaxed and DFT didn't", "program": "the learned potential PET-OMAD", "relaxed_again_from": "r²SCAN", "calculation": "quasi-harmonic phonons in a learned potential", "values": {"bulk modulus": 66.1}, "details": {"bulk modulus": "and 67.5 at 0 K without vibrations"}, "minus_measured": {"bulk modulus": -7.9}, "vCPU_hours": 0.029, "longest_run": "The learned potential PET-OMAD, relaxation, and quasi-harmonic phonons in supercells (2-atom unit cell): 17 s on 4 vCPUs (AMD EPYC)"}, {"method": "PET-OMat, Reuss's bound at 300 K, on a structure that the potential relaxed and DFT didn't", "program": "the learned potential PET-OMat", "relaxed_again_from": "r²SCAN", "calculation": "quasi-harmonic phonons in a learned potential", "values": {"bulk modulus": 66.0}, "details": {"bulk modulus": "and 67.4 at 0 K without vibrations"}, "minus_measured": {"bulk modulus": -8.0}, "vCPU_hours": 0.03, "longest_run": "The learned potential PET-OMat, relaxation, and quasi-harmonic phonons in supercells (2-atom unit cell): 17 s on 4 vCPUs (AMD EPYC)"}], "the local density approximation": [{"method": "LDA", "program": "our DFT code", "structure_from": "LDA", "calculation": "small strains", "values": {"bulk modulus": 75.5, "elastic constant C₁₁": 112, "elastic constant C₁₂": 57.0, "elastic constant C₄₄": 53.8}, "minus_measured": {"bulk modulus": 1.5, "elastic constant C₁₁": -8, "elastic constant C₁₂": -0.5, "elastic constant C₄₄": -2.8}, "vCPU_hours": 0.0067, "longest_run": "Our DFT code, LDA relaxation in a fixed cell for the elastic constants (2 atoms, 432 k-points, 3 steps): 3 s on 4 vCPUs (Intel Xeon)"}], "GGAs": [{"method": "AM05", "program": "VASP 6.6.1", "structure_from": "AM05", "calculation": "small strains", "values": {"bulk modulus": 70.7, "elastic constant C₁₁": 107, "elastic constant C₁₂": 52.3, "elastic constant C₄₄": 52.2}, "minus_measured": {"bulk modulus": -3.3, "elastic constant C₁₁": -13, "elastic constant C₁₂": -5.2, "elastic constant C₄₄": -4.4}}, {"method": "BLYP", "program": "our DFT code", "structure_from": "BLYP", "calculation": "small strains", "values": {"bulk modulus": 59.7, "elastic constant C₁₁": 98.9, "elastic constant C₁₂": 40.1, "elastic constant C₄₄": 52.1}, "minus_measured": {"bulk modulus": -14.3, "elastic constant C₁₁": -21.0, "elastic constant C₁₂": -17.4, "elastic constant C₄₄": -4.5}, "vCPU_hours": 0.0067, "longest_run": "Our DFT code, BLYP relaxation in a fixed cell for the elastic constants (2 atoms, 7×7×7 k-mesh, 3 steps): 3 s on 4 vCPUs (Intel Xeon)"}, {"method": "PBE", "program": "our DFT code", "structure_from": "PBE", "calculation": "small strains", "values": {"bulk modulus": 67.3, "elastic constant C₁₁": 104, "elastic constant C₁₂": 48.9, "elastic constant C₄₄": 51.3}, "minus_measured": {"bulk modulus": -6.7, "elastic constant C₁₁": -16, "elastic constant C₁₂": -8.6, "elastic constant C₄₄": -5.3}, "vCPU_hours": 0.0089, "longest_run": "Our DFT code, PBE relaxation in a fixed cell for the elastic constants (2 atoms, 7×7×7 k-mesh, 3 steps): 5 s on 4 vCPUs (Intel Xeon)"}, {"method": "PBEsol", "program": "our DFT code", "structure_from": "PBEsol", "calculation": "small strains", "values": {"bulk modulus": 72.1, "elastic constant C₁₁": 108, "elastic constant C₁₂": 54.2, "elastic constant C₄₄": 51.5}, "minus_measured": {"bulk modulus": -1.9, "elastic constant C₁₁": -12, "elastic constant C₁₂": -3.3, "elastic constant C₄₄": -5.1}, "vCPU_hours": 0.01, "longest_run": "Our DFT code, PBEsol relaxation in a fixed cell for the elastic constants (2 atoms, 7×7×7 k-mesh, 3 steps): 6 s on 4 vCPUs (Intel Xeon)"}, {"method": "PBEsol, Reuss's bound at 300 K, on the crystal relaxed again in that", "program": "Our DFT code; the learned potential PET-OMAD; the learned potential PET-MAD; the learned potential PET-OMat", "relaxed_again_from": "r²SCAN", "calculation": "quasi-harmonic phonons", "notes": ["Learned potentials only chose its wavevectors and screened its stability."], "values": {"bulk modulus": 70.8}, "details": {"bulk modulus": "and 72.3 at 0 K without vibrations"}, "minus_measured": {"bulk modulus": -3.2}, "vCPU_hours": 0.77, "longest_run": "Our DFT code, PBEsol single point (12 atoms, 100 k-points): 26 s on 4 vCPUs (Intel Xeon)"}, {"method": "revPBE", "program": "our DFT code", "structure_from": "revPBE", "calculation": "small strains", "values": {"bulk modulus": 64.6, "elastic constant C₁₁": 101, "elastic constant C₁₂": 46.2, "elastic constant C₄₄": 50.6}, "minus_measured": {"bulk modulus": -9.4, "elastic constant C₁₁": -19, "elastic constant C₁₂": -11.3, "elastic constant C₄₄": -6.0}, "vCPU_hours": 0.011, "longest_run": "Our DFT code, revPBE relaxation in a fixed cell for the elastic constants (2 atoms, 7×7×7 k-mesh, 3 steps): 6 s on 4 vCPUs (Intel Xeon)"}, {"method": "RPBE", "program": "our DFT code", "structure_from": "RPBE", "calculation": "small strains", "values": {"bulk modulus": 63.5, "elastic constant C₁₁": 100, "elastic constant C₁₂": 45.0, "elastic constant C₄₄": 50.4}, "minus_measured": {"bulk modulus": -10.5, "elastic constant C₁₁": -20, "elastic constant C₁₂": -12.5, "elastic constant C₄₄": -6.2}, "vCPU_hours": 0.0067, "longest_run": "Our DFT code, RPBE relaxation in a fixed cell for the elastic constants (2 atoms, 7×7×7 k-mesh, 3 steps): 3 s on 4 vCPUs (Intel Xeon)"}], "GGAs with dispersion forces": [{"method": "BEEF-vdW", "program": "VASP 6.6.1", "structure_from": "BEEF-vdW", "calculation": "small strains", "values": {"bulk modulus": 66.4, "elastic constant C₁₁": 104, "elastic constant C₁₂": 47.5, "elastic constant C₄₄": 52.7}, "minus_measured": {"bulk modulus": -7.6, "elastic constant C₁₁": -16, "elastic constant C₁₂": -10.0, "elastic constant C₄₄": -3.9}}, {"method": "optB86b-vdW", "program": "VASP 6.6.1", "structure_from": "optB86b-vdW", "calculation": "small strains", "values": {"bulk modulus": 70.2, "elastic constant C₁₁": 107, "elastic constant C₁₂": 51.9, "elastic constant C₄₄": 53.2}, "minus_measured": {"bulk modulus": -3.8, "elastic constant C₁₁": -13, "elastic constant C₁₂": -5.6, "elastic constant C₄₄": -3.4}}, {"method": "optB88-vdW", "program": "VASP 6.6.1", "structure_from": "optB88-vdW", "calculation": "small strains", "values": {"bulk modulus": 68.5, "elastic constant C₁₁": 106, "elastic constant C₁₂": 49.8, "elastic constant C₄₄": 53.8}, "minus_measured": {"bulk modulus": -5.5, "elastic constant C₁₁": -14, "elastic constant C₁₂": -7.7, "elastic constant C₄₄": -2.8}}, {"method": "PBE+D3", "program": "our DFT code", "structure_from": "PBE+D3", "calculation": "small strains", "values": {"bulk modulus": 73.0, "elastic constant C₁₁": 109, "elastic constant C₁₂": 55.0, "elastic constant C₄₄": 53.2}, "minus_measured": {"bulk modulus": -1.0, "elastic constant C₁₁": -11, "elastic constant C₁₂": -2.5, "elastic constant C₄₄": -3.4}, "vCPU_hours": 0.013, "longest_run": "Our DFT code, PBE+D3 relaxation in a fixed cell for the elastic constants (2 atoms, 7×7×7 k-mesh, 3 steps): 9 s on 4 vCPUs (Intel Xeon)"}, {"method": "rev-vdW-DF2", "program": "VASP 6.6.1", "structure_from": "rev-vdW-DF2", "calculation": "small strains", "values": {"bulk modulus": 69.2, "elastic constant C₁₁": 106, "elastic constant C₁₂": 50.9, "elastic constant C₄₄": 53.2}, "minus_measured": {"bulk modulus": -4.8, "elastic constant C₁₁": -14, "elastic constant C₁₂": -6.6, "elastic constant C₄₄": -3.4}}, {"method": "revPBE+D3", "program": "our DFT code", "structure_from": "revPBE+D3", "calculation": "small strains", "values": {"bulk modulus": 76.1, "elastic constant C₁₁": 111, "elastic constant C₁₂": 58.4, "elastic constant C₄₄": 54.0}, "minus_measured": {"bulk modulus": 2.1, "elastic constant C₁₁": -9, "elastic constant C₁₂": 0.9, "elastic constant C₄₄": -2.6}, "vCPU_hours": 0.0078, "longest_run": "Our DFT code, revPBE+D3 relaxation in a fixed cell for the elastic constants (2 atoms, 432 k-points, 3 steps): 4 s on 4 vCPUs (Intel Xeon)"}, {"method": "rVV10", "program": "VASP 6.6.1", "structure_from": "rVV10", "calculation": "small strains", "values": {"bulk modulus": 64.9, "elastic constant C₁₁": 101, "elastic constant C₁₂": 46.9, "elastic constant C₄₄": 51.2}, "minus_measured": {"bulk modulus": -9.1, "elastic constant C₁₁": -19, "elastic constant C₁₂": -10.6, "elastic constant C₄₄": -5.4}}, {"method": "vdW-DF-cx", "program": "VASP 6.6.1", "structure_from": "vdW-DF-cx", "calculation": "small strains", "values": {"bulk modulus": 71.0, "elastic constant C₁₁": 107, "elastic constant C₁₂": 53.1, "elastic constant C₄₄": 52.6}, "minus_measured": {"bulk modulus": -3.0, "elastic constant C₁₁": -13, "elastic constant C₁₂": -4.4, "elastic constant C₄₄": -4.0}}, {"method": "vdW-DF2", "program": "VASP 6.6.1", "structure_from": "vdW-DF2", "calculation": "small strains", "values": {"bulk modulus": 57.2, "elastic constant C₁₁": 94.7, "elastic constant C₁₂": 38.5, "elastic constant C₄₄": 50.3}, "minus_measured": {"bulk modulus": -16.8, "elastic constant C₁₁": -25.2, "elastic constant C₁₂": -19.0, "elastic constant C₄₄": -6.3}}, {"method": "vdW-DF3-opt2", "program": "VASP 6.6.1", "structure_from": "vdW-DF3-opt2", "calculation": "small strains", "values": {"bulk modulus": 69.2, "elastic constant C₁₁": 106, "elastic constant C₁₂": 51.0, "elastic constant C₄₄": 53.1}, "minus_measured": {"bulk modulus": -4.8, "elastic constant C₁₁": -14, "elastic constant C₁₂": -6.5, "elastic constant C₄₄": -3.5}}], "meta-GGAs": [{"method": "LAK", "program": "VASP 6.6.1", "structure_from": "LAK", "calculation": "small strains", "values": {"bulk modulus": 72.6, "elastic constant C₁₁": 117, "elastic constant C₁₂": 50.2, "elastic constant C₄₄": 60.6}, "minus_measured": {"bulk modulus": -1.4, "elastic constant C₁₁": -3, "elastic constant C₁₂": -7.3, "elastic constant C₄₄": 4.0}}, {"method": "MS2", "program": "VASP 6.6.1", "structure_from": "MS2", "calculation": "small strains", "values": {"bulk modulus": 77.4, "elastic constant C₁₁": 119, "elastic constant C₁₂": 56.8, "elastic constant C₄₄": 58.4}, "minus_measured": {"bulk modulus": 3.4, "elastic constant C₁₁": -1, "elastic constant C₁₂": -0.7, "elastic constant C₄₄": 1.8}}, {"method": "OFR2", "program": "VASP 6.6.1", "structure_from": "OFR2", "calculation": "small strains", "values": {"bulk modulus": 75.3, "elastic constant C₁₁": 114, "elastic constant C₁₂": 56.2, "elastic constant C₄₄": 54.7}, "minus_measured": {"bulk modulus": 1.3, "elastic constant C₁₁": -6, "elastic constant C₁₂": -1.3, "elastic constant C₄₄": -1.9}}, {"method": "revTPSS", "program": "VASP 6.6.1", "structure_from": "revTPSS", "calculation": "small strains", "values": {"bulk modulus": 71.1, "elastic constant C₁₁": 108, "elastic constant C₁₂": 52.6, "elastic constant C₄₄": 54.0}, "minus_measured": {"bulk modulus": -2.9, "elastic constant C₁₁": -12, "elastic constant C₁₂": -4.9, "elastic constant C₄₄": -2.6}}, {"method": "r²SCAN", "program": "our DFT code", "structure_from": "r²SCAN", "calculation": "small strains", "values": {"bulk modulus": 75.9, "elastic constant C₁₁": 117, "elastic constant C₁₂": 55.4, "elastic constant C₄₄": 58.3}, "minus_measured": {"bulk modulus": 1.9, "elastic constant C₁₁": -3, "elastic constant C₁₂": -2.1, "elastic constant C₄₄": 1.7}, "vCPU_hours": 0.017, "longest_run": "Our DFT code, r²SCAN relaxation in a fixed cell for the elastic constants (2 atoms, 7×7×7 k-mesh, 3 steps): 10 s on 4 vCPUs (Intel Xeon)"}, {"method": "r²SCAN", "program": "VASP 6.6.1", "structure_from": "r²SCAN", "calculation": "small strains", "values": {"bulk modulus": 75.9, "elastic constant C₁₁": 117, "elastic constant C₁₂": 55.4, "elastic constant C₄₄": 58.6}, "minus_measured": {"bulk modulus": 1.9, "elastic constant C₁₁": -3, "elastic constant C₁₂": -2.1, "elastic constant C₄₄": 2.0}}, {"method": "r²SCAN+D3", "program": "our DFT code", "structure_from": "r²SCAN+D3", "calculation": "small strains", "values": {"bulk modulus": 78.1, "elastic constant C₁₁": 119, "elastic constant C₁₂": 57.8, "elastic constant C₄₄": 58.9}, "minus_measured": {"bulk modulus": 4.1, "elastic constant C₁₁": -1, "elastic constant C₁₂": 0.3, "elastic constant C₄₄": 2.3}, "vCPU_hours": 0.014, "longest_run": "Our DFT code, r²SCAN+D3 relaxation in a fixed cell for the elastic constants (2 atoms, 432 k-points, 3 steps): 7 s on 4 vCPUs (Intel Xeon)"}, {"method": "r²SCAN+D4", "program": "our DFT code", "structure_from": "r²SCAN+D4", "calculation": "small strains", "values": {"bulk modulus": 77.7, "elastic constant C₁₁": 118, "elastic constant C₁₂": 57.3, "elastic constant C₄₄": 58.8}, "minus_measured": {"bulk modulus": 3.7, "elastic constant C₁₁": -2, "elastic constant C₁₂": -0.2, "elastic constant C₄₄": 2.2}, "vCPU_hours": 0.016, "longest_run": "Our DFT code, r²SCAN+D4 relaxation in a fixed cell for the elastic constants (2 atoms, 7×7×7 k-mesh, 3 steps): 6 s on 4 vCPUs (Intel Xeon)"}, {"method": "r²SCAN+rVV10", "program": "our DFT code", "structure_from": "r²SCAN+rVV10", "calculation": "small strains", "values": {"bulk modulus": 77.5, "elastic constant C₁₁": 118, "elastic constant C₁₂": 57.4, "elastic constant C₄₄": 58.2}, "minus_measured": {"bulk modulus": 3.5, "elastic constant C₁₁": -2, "elastic constant C₁₂": -0.1, "elastic constant C₄₄": 1.6}, "vCPU_hours": 0.021, "longest_run": "Our DFT code, r²SCAN+rVV10 relaxation in a fixed cell for the elastic constants (2 atoms, 7×7×7 k-mesh, 3 steps): 10 s on 4 vCPUs (Intel Xeon)"}, {"method": "r²SCAN, Reuss's bound at 300 K", "program": "Our DFT code; the learned potential PET-OMAD; the learned potential PET-MAD; the learned potential PET-OMat", "structure_from": "r²SCAN", "calculation": "quasi-harmonic phonons", "notes": ["Learned potentials only chose its wavevectors and screened its stability."], "values": {"bulk modulus": 74.3}, "details": {"bulk modulus": "and 76.0 at 0 K without vibrations"}, "minus_measured": {"bulk modulus": 0.3}, "vCPU_hours": 1.7, "longest_run": "Our DFT code, r²SCAN single point (12 atoms, 90 k-points): 48 s on 4 vCPUs (Intel Xeon)"}, {"method": "SCAN", "program": "VASP 6.6.1", "structure_from": "SCAN", "calculation": "small strains", "values": {"bulk modulus": 76.1, "elastic constant C₁₁": 117, "elastic constant C₁₂": 55.5, "elastic constant C₄₄": 58.2}, "minus_measured": {"bulk modulus": 2.1, "elastic constant C₁₁": -3, "elastic constant C₁₂": -2.0, "elastic constant C₄₄": 1.6}}], "hybrid functionals": [{"method": "B3LYP", "program": "our DFT code", "structure_from": "B3LYP", "calculation": "small strains in a hybrid", "notes": ["Our DFT code strained the relaxed crystal in B3LYP. Its stresses are corrected for a coarse k-mesh by runs of r²SCAN."], "values": {"bulk modulus": 68.9, "elastic constant C₁₁": 112, "elastic constant C₁₂": 47.3, "elastic constant C₄₄": 58.3}, "minus_measured": {"bulk modulus": -5.1, "elastic constant C₁₁": -8, "elastic constant C₁₂": -10.2, "elastic constant C₄₄": 1.7}, "vCPU_hours": 0.11, "longest_run": "Our DFT code, r²SCAN relaxation in a fixed cell for the elastic constants (2 atoms, 7×7×7 k-mesh, 3 steps): 13 s on 4 vCPUs (Intel Xeon)"}, {"method": "HSE06", "program": "our DFT code", "structure_from": "HSE06", "calculation": "small strains in HSE06", "notes": ["Our DFT code strained the relaxed crystal in HSE06. Its stresses are corrected for a coarse k-mesh by runs of r²SCAN."], "values": {"bulk modulus": 75.6, "elastic constant C₁₁": 116, "elastic constant C₁₂": 55.1, "elastic constant C₄₄": 57.5}, "minus_measured": {"bulk modulus": 1.6, "elastic constant C₁₁": -4, "elastic constant C₁₂": -2.4, "elastic constant C₄₄": 0.9}, "vCPU_hours": 0.056, "longest_run": "Our DFT code, r²SCAN relaxation in a fixed cell for the elastic constants (2 atoms, 7×7×7 k-mesh, 3 steps): 7 s on 4 vCPUs (Intel Xeon)"}, {"method": "HSE06+D3", "program": "our DFT code", "structure_from": "HSE06+D3", "calculation": "small strains in HSE06", "notes": ["Our DFT code strained the relaxed crystal in HSE06+D3. Its stresses are corrected for a coarse k-mesh by runs of r²SCAN+rVV10."], "values": {"bulk modulus": 82.0, "elastic constant C₁₁": 122, "elastic constant C₁₂": 62.0, "elastic constant C₄₄": 59.1}, "minus_measured": {"bulk modulus": 8.0, "elastic constant C₁₁": 2, "elastic constant C₁₂": 4.5, "elastic constant C₄₄": 2.5}, "vCPU_hours": 0.067, "longest_run": "Our DFT code, r²SCAN+rVV10 relaxation in a fixed cell for the elastic constants (2 atoms, 432 k-points, 3 steps): 10 s on 4 vCPUs (Intel Xeon)"}, {"method": "HSEsol", "program": "our DFT code", "structure_from": "HSEsol", "calculation": "small strains in a hybrid", "notes": ["Our DFT code strained the relaxed crystal in HSEsol. Its stresses are corrected for a coarse k-mesh by runs of r²SCAN."], "values": {"bulk modulus": 78.3, "elastic constant C₁₁": 119, "elastic constant C₁₂": 58.2, "elastic constant C₄₄": 57.2}, "minus_measured": {"bulk modulus": 4.3, "elastic constant C₁₁": -1, "elastic constant C₁₂": 0.7, "elastic constant C₄₄": 0.6}, "vCPU_hours": 0.14, "longest_run": "Our DFT code, r²SCAN relaxation in a fixed cell for the elastic constants (2 atoms, 432 k-points, 3 steps): 14 s on 4 vCPUs (Intel Xeon)"}, {"method": "PBE0", "program": "our DFT code", "structure_from": "PBE0", "calculation": "small strains in a hybrid", "notes": ["Our DFT code strained the relaxed crystal in PBE0. Its stresses are corrected for a coarse k-mesh by runs of r²SCAN."], "values": {"bulk modulus": 76.3, "elastic constant C₁₁": 117, "elastic constant C₁₂": 55.8, "elastic constant C₄₄": 57.7}, "minus_measured": {"bulk modulus": 2.3, "elastic constant C₁₁": -3, "elastic constant C₁₂": -1.7, "elastic constant C₄₄": 1.1}, "vCPU_hours": 0.11, "longest_run": "Our DFT code, r²SCAN relaxation in a fixed cell for the elastic constants (2 atoms, 7×7×7 k-mesh, 3 steps): 13 s on 4 vCPUs (Intel Xeon)"}, {"method": "r²SCAN0", "program": "our DFT code", "structure_from": "r²SCAN0", "calculation": "small strains in a hybrid", "notes": ["Our DFT code strained the relaxed crystal in r²SCAN0. Its stresses are corrected for a coarse k-mesh by runs of r²SCAN."], "values": {"bulk modulus": 80.5, "elastic constant C₁₁": 124, "elastic constant C₁₂": 58.9, "elastic constant C₄₄": 61.3}, "minus_measured": {"bulk modulus": 6.5, "elastic constant C₁₁": 4, "elastic constant C₁₂": 1.4, "elastic constant C₄₄": 4.7}, "vCPU_hours": 0.3, "longest_run": "Our DFT code, r²SCAN0 relaxation in a fixed cell for the elastic constants (2 atoms, 5×5×5 k-mesh, 2 steps): 45 s on 16 vCPUs (AMD EPYC)"}, {"method": "r²SCANh", "program": "our DFT code", "structure_from": "r²SCANh", "calculation": "small strains in a hybrid", "notes": ["Our DFT code strained the relaxed crystal in r²SCANh. Its stresses are corrected for a coarse k-mesh by runs of r²SCAN."], "values": {"bulk modulus": 77.7, "elastic constant C₁₁": 120, "elastic constant C₁₂": 56.7, "elastic constant C₄₄": 59.6}, "minus_measured": {"bulk modulus": 3.7, "elastic constant C₁₁": 0, "elastic constant C₁₂": -0.8, "elastic constant C₄₄": 3.0}, "vCPU_hours": 0.15, "longest_run": "Our DFT code, r²SCAN relaxation in a fixed cell for the elastic constants (2 atoms, 7×7×7 k-mesh, 3 steps): 13 s on 4 vCPUs (Intel Xeon)"}], "the RPA": [{"method": "RPA", "program": "VASP 6.6.1; our DFT code", "structure_from": "r²SCAN", "calculation": "the RPA on the bulk modulus", "uncertainty_of_the_calculation": {"bulk modulus": 6.8}, "values": {"bulk modulus": 76.0}, "minus_measured": {"bulk modulus": 2.0}}], "quantum Monte Carlo and coupled clusters": [{"method": "AFQMC, under hydrostatic pressure", "program": "Our DFT code; VASP 6.6.1", "structure_from": "r²SCAN", "calculation": "AFQMC on the volume", "qualified_as": {"bulk modulus": "in a supercell of 8 atoms, carried to the infinite crystal by the RPA"}, "uncertainty_of_the_calculation": {"bulk modulus": 6.0}, "notes": ["Our DFT code calculated the energy by auxiliary-field quantum Monte Carlo (AFQMC) at 20.71, 22.89 and 25.29 Å³ per atom, in a supercell of 8 atoms at one k-point, with a basis made from PBEsol's orbitals. VASP carried it to the infinite crystal by the random-phase approximation (RPA) on Hartree–Fock orbitals."], "values": {"bulk modulus": 79.4}, "minus_measured": {"bulk modulus": 5.4}}]}}